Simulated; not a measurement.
{"formula": "RuAl", "space_group": "Pm-3m", "property": "formation and cohesive energy", "units": {"formation energy": "eV per atom", "cohesive energy": "eV per atom"}, "notes": ["A measured enthalpy of formation is usually for about 298 K, and from the elements in their standard states. It includes zero-point motion and the heat that the compound and its elements take up from 0 K, which a calculated formation energy leaves out.", "The measured volume is a single paper's, mostly at room temperature, and other papers' can differ from it by 1 or 2%.", "The starting structure is a measured one from the Crystallography Open Database, with 2 atoms in the primitive cell.", "Each ground state has the lowest of a few collinear magnetic orders, which needn't be the real crystal's.", "A method without structure_from relaxed the crystal itself. Its time sums all of its runs on this crystal, with any search of magnetic orders. A method with structure_from starts from that ground state, whose runs its time leaves out, and so does one with relaxed_again_from, which then relaxes the crystal by its own method. Runs on elements and free atoms, which many crystals share, are mostly left out too. Machines differ, so like runs' times can differ severalfold. K-points are counted before symmetry."], "measured": [{"quantity": "enthalpy of formation", "value": -0.643, "conditions": "give or take 0.017, by direct synthesis calorimetry, taken here to be of the form with space group Pm-3m", "source": "Jung and Kleppa, Metallurgical Transactions B, 1992"}, {"quantity": "cohesive energy", "value": 5.68, "conditions": "as an enthalpy, which we made from the first enthalpy of formation above and the elements' measured enthalpies of atomisation at 298 K", "source": "for the elements, Li, A Compendium of Geochemistry, 2000, Table I-2, mostly from the NBS tables of 1982; Cox et al., CODATA Key Values for Thermodynamics, 1989", "remark": "Vibrations, and the free atoms' spin–orbit coupling, usually put such a value below the cohesive energy that is calculated without them, most of all with light or with heavy elements."}], "calculated": {"learned potentials": [{"method": "MACE-MPA-0 (a learned potential that was trained on PBE), at its own relaxed structure and not DFT's", "program": "UPET 0.3.1; MACE 0.3.16; ASE 3.30", "values": {"formation energy": -0.665}, "minus_measured": {"formation energy": -0.022}, "vCPU_hours": 0.12, "longest_run": "The learned potentials MACE-MPA-0, PET-MAD, PET-OMat and PET-OMATPES, relaxation in each (5 atoms): 21 s on 4 vCPUs (Intel Xeon)", "time_is_shared_with": ["PET-MAD", "PET-OMATPES", "PET-OMat"]}, {"method": "PET-MAD (a learned potential that was trained on r²SCAN), at its own relaxed structure and not DFT's", "program": "UPET 0.3.1; MACE 0.3.16; ASE 3.30", "values": {"formation energy": -0.711}, "minus_measured": {"formation energy": -0.068}, "vCPU_hours": 0.12, "longest_run": "The learned potentials MACE-MPA-0, PET-MAD, PET-OMat and PET-OMATPES, relaxation in each (5 atoms): 21 s on 4 vCPUs (Intel Xeon)", "time_is_shared_with": ["PET-OMATPES", "PET-OMat", "MACE-MPA-0"]}, {"method": "PET-OMat (a learned potential that was trained on PBE), at its own relaxed structure and not DFT's", "program": "UPET 0.3.1; MACE 0.3.16; ASE 3.30", "values": {"formation energy": -0.626}, "minus_measured": {"formation energy": 0.017}, "vCPU_hours": 0.12, "longest_run": "The learned potentials MACE-MPA-0, PET-MAD, PET-OMat and PET-OMATPES, relaxation in each (5 atoms): 21 s on 4 vCPUs (Intel Xeon)", "time_is_shared_with": ["PET-MAD", "PET-OMATPES", "MACE-MPA-0"]}, {"method": "PET-OMATPES (a learned potential that was trained on r²SCAN), at its own relaxed structure and not DFT's", "program": "UPET 0.3.1; MACE 0.3.16; ASE 3.30", "values": {"formation energy": -0.724}, "minus_measured": {"formation energy": -0.081}, "vCPU_hours": 0.12, "longest_run": "The learned potentials MACE-MPA-0, PET-MAD, PET-OMat and PET-OMATPES, relaxation in each (5 atoms): 21 s on 4 vCPUs (Intel Xeon)", "time_is_shared_with": ["PET-MAD", "PET-OMat", "MACE-MPA-0"]}], "the local density approximation": [{"method": "LDA", "program": "our DFT code", "notes": ["Its PAW files were made for PBE, and in tests two programs' LDA formation energies typically differed by 0.01 eV per atom, and by 0.02 in oxides."], "values": {"formation energy": -0.645}, "minus_measured": {"formation energy": -0.002}, "volume_above_measured_percent": -3.8, "magnetic_order": "none", "vCPU_hours": 0.043, "longest_run": "Our DFT code, LDA relaxation (2 atoms, 8,788 k-points, 4 steps): 12 s on 4 vCPUs (Intel Xeon)"}], "GGAs": [{"method": "AM05", "program": "VASP 6.6.1", "values": {"formation energy": -0.621}, "minus_measured": {"formation energy": 0.022}, "volume_above_measured_percent": -1.8, "magnetic_order": "none"}, {"method": "BLYP", "program": "our DFT code", "values": {"formation energy": -0.666}, "minus_measured": {"formation energy": -0.023}, "volume_above_measured_percent": 4.6, "magnetic_order": "none", "vCPU_hours": 0.047, "longest_run": "Our DFT code, BLYP relaxation (2 atoms, 8,788 k-points, 3 steps): 10 s on 4 vCPUs (Intel Xeon)"}, {"method": "PBE", "program": "VASP 6.6.1", "values": {"formation energy": -0.638}, "minus_measured": {"formation energy": 0.005}, "volume_above_measured_percent": 1.2, "magnetic_order": "none"}, {"method": "PBE", "program": "our DFT code", "values": {"formation energy": -0.639}, "minus_measured": {"formation energy": 0.004}, "volume_above_measured_percent": 1.2, "magnetic_order": "none", "vCPU_hours": 0.027, "longest_run": "Our DFT code, PBE single point (4 atoms, 1,024 k-points, spin-polarised, light settings): 5 s on 4 vCPUs (AMD EPYC)"}, {"method": "PBEsol", "program": "our DFT code", "values": {"formation energy": -0.627}, "minus_measured": {"formation energy": 0.016}, "volume_above_measured_percent": -1.6, "magnetic_order": "none", "vCPU_hours": 0.04, "longest_run": "Our DFT code, PBEsol relaxation (2 atoms, 8,788 k-points, 4 steps): 11 s on 4 vCPUs (Intel Xeon)"}, {"method": "PBEsol", "program": "VASP 6.6.1", "values": {"formation energy": -0.629}, "minus_measured": {"formation energy": 0.014}, "volume_above_measured_percent": -1.5, "magnetic_order": "none"}, {"method": "revPBE", "program": "our DFT code", "values": {"formation energy": -0.636}, "minus_measured": {"formation energy": 0.007}, "volume_above_measured_percent": 2.5, "magnetic_order": "none", "vCPU_hours": 0.053, "longest_run": "Our DFT code, revPBE single point (4 atoms, 1,024 k-points, spin-polarised, light settings): 13 s on 4 vCPUs (Intel Xeon)"}, {"method": "RPBE", "program": "our DFT code", "values": {"formation energy": -0.635}, "minus_measured": {"formation energy": 0.008}, "volume_above_measured_percent": 3.0, "magnetic_order": "none", "vCPU_hours": 0.054, "longest_run": "Our DFT code, RPBE relaxation (2 atoms, 3,456 k-points, 5 steps): 8 s on 4 vCPUs (Intel Xeon)"}], "GGAs with dispersion forces": [{"method": "BEEF-vdW", "program": "VASP 6.6.1", "values": {"formation energy": -0.668}, "minus_measured": {"formation energy": -0.025}, "volume_above_measured_percent": 1.8, "magnetic_order": "none"}, {"method": "optB86b-vdW", "program": "VASP 6.6.1", "values": {"formation energy": -0.63}, "minus_measured": {"formation energy": 0.013}, "volume_above_measured_percent": -0.2, "magnetic_order": "none"}, {"method": "optB88-vdW", "program": "VASP 6.6.1", "values": {"formation energy": -0.646}, "minus_measured": {"formation energy": -0.003}, "volume_above_measured_percent": 1.0, "magnetic_order": "none"}, {"method": "PBE+D3", "program": "our DFT code", "values": {"formation energy": -0.672}, "minus_measured": {"formation energy": -0.029}, "volume_above_measured_percent": -1.9, "magnetic_order": "none", "vCPU_hours": 0.024, "longest_run": "Our DFT code, PBE+D3 relaxation (2 atoms, 8,788 k-points, 4 steps): 4 s on 4 vCPUs (AMD EPYC)"}, {"method": "rev-vdW-DF2", "program": "VASP 6.6.1", "values": {"formation energy": -0.634}, "minus_measured": {"formation energy": 0.009}, "volume_above_measured_percent": -0.1, "magnetic_order": "none"}, {"method": "revPBE+D3", "program": "our DFT code", "values": {"formation energy": -0.698}, "minus_measured": {"formation energy": -0.055}, "volume_above_measured_percent": -3.4, "magnetic_order": "none", "vCPU_hours": 0.043, "longest_run": "Our DFT code, revPBE+D3 single point (4 atoms, 1,024 k-points, spin-polarised, light settings): 7 s on 4 vCPUs (Intel Xeon)"}, {"method": "rVV10", "program": "VASP 6.6.1", "values": {"formation energy": -0.629}, "minus_measured": {"formation energy": 0.014}, "volume_above_measured_percent": 2.9, "magnetic_order": "none"}, {"method": "vdW-DF-cx", "program": "VASP 6.6.1", "values": {"formation energy": -0.621}, "minus_measured": {"formation energy": 0.022}, "volume_above_measured_percent": -0.9, "magnetic_order": "none"}, {"method": "vdW-DF2", "program": "VASP 6.6.1", "values": {"formation energy": -0.658}, "minus_measured": {"formation energy": -0.015}, "volume_above_measured_percent": 6.7, "magnetic_order": "none"}, {"method": "vdW-DF3-opt2", "program": "VASP 6.6.1", "values": {"formation energy": -0.634}, "minus_measured": {"formation energy": 0.009}, "volume_above_measured_percent": -0.4, "magnetic_order": "none"}, {"method": "BEEF-vdW, with its ensemble's spread", "program": "VASP 6.6.1", "relaxed_again_from": "r²SCAN", "uncertainty_of_the_calculation": {"formation energy": 0.08}, "values": {"formation energy": -0.668}, "minus_measured": {"formation energy": -0.025}}], "meta-GGAs": [{"method": "LAK", "program": "VASP 6.6.1", "values": {"formation energy": -0.749}, "minus_measured": {"formation energy": -0.106}, "volume_above_measured_percent": 1.4, "magnetic_order": "none"}, {"method": "MS2", "program": "VASP 6.6.1", "values": {"formation energy": -0.677}, "minus_measured": {"formation energy": -0.034}, "volume_above_measured_percent": -1.3, "magnetic_order": "none"}, {"method": "OFR2", "program": "VASP 6.6.1", "notes": ["In our tests this functional took one or more elements, which it isn't run on, to energies that seem too low by over 0.1 eV per atom. A compound could do the same."], "values": {"formation energy": -0.633}, "minus_measured": {"formation energy": 0.01}, "volume_above_measured_percent": -1.4, "magnetic_order": "none"}, {"method": "revTPSS", "program": "VASP 6.6.1", "notes": ["In our tests this functional took one or more elements, which it isn't run on, to energies that seem too low by over 0.1 eV per atom. A compound could do the same."], "values": {"formation energy": -0.632}, "minus_measured": {"formation energy": 0.011}, "volume_above_measured_percent": -1.3, "magnetic_order": "none"}, {"method": "r²SCAN", "program": "our DFT code", "values": {"formation energy": -0.712, "cohesive energy": 5.66}, "minus_measured": {"formation energy": -0.069, "cohesive energy": -0.02}, "volume_above_measured_percent": -1.0, "magnetic_order": "none", "vCPU_hours": 0.078, "longest_run": "Our DFT code, r²SCAN relaxation (2 atoms, 8,788 k-points, 3 steps): 16 s on 4 vCPUs (Intel Xeon)"}, {"method": "r²SCAN", "program": "VASP 6.6.1", "values": {"formation energy": -0.716, "cohesive energy": 5.66}, "minus_measured": {"formation energy": -0.073, "cohesive energy": -0.02}, "volume_above_measured_percent": -1.1, "magnetic_order": "none"}, {"method": "r²SCAN", "program": "ABINIT 10.8.3", "values": {"formation energy": -0.71}, "minus_measured": {"formation energy": -0.067}, "volume_above_measured_percent": -0.6, "magnetic_order": "none"}, {"method": "r²SCAN+D3", "program": "our DFT code", "values": {"formation energy": -0.727}, "minus_measured": {"formation energy": -0.084}, "volume_above_measured_percent": -2.3, "magnetic_order": "none", "vCPU_hours": 0.088, "longest_run": "Our DFT code, r²SCAN+D3 relaxation (2 atoms, 8,788 k-points, 4 steps): 16 s on 4 vCPUs (Intel Xeon)"}, {"method": "r²SCAN+D4", "program": "our DFT code", "values": {"formation energy": -0.724}, "minus_measured": {"formation energy": -0.081}, "volume_above_measured_percent": -1.7, "magnetic_order": "none", "vCPU_hours": 0.082, "longest_run": "Our DFT code, r²SCAN+D4 relaxation (2 atoms, 8,788 k-points, 4 steps): 13 s on 4 vCPUs (AMD EPYC)"}, {"method": "r²SCAN+rVV10", "program": "our DFT code", "values": {"formation energy": -0.696, "cohesive energy": 5.92}, "minus_measured": {"formation energy": -0.053, "cohesive energy": 0.24}, "volume_above_measured_percent": -1.6, "magnetic_order": "none", "vCPU_hours": 0.11, "longest_run": "Our DFT code, r²SCAN+rVV10 single point (4 atoms, 1,024 k-points, spin-polarised, light settings): 17 s on 4 vCPUs (Intel Xeon)"}, {"method": "r²SCAN-L", "program": "VASP 6.6.1", "notes": ["In our tests this functional took one or more elements, which it isn't run on, to energies that seem too low by over 0.1 eV per atom. A compound could do the same."], "values": {"formation energy": -0.668}, "minus_measured": {"formation energy": -0.025}, "volume_above_measured_percent": 0.0, "magnetic_order": "none"}, {"method": "SCAN", "program": "VASP 6.6.1", "values": {"formation energy": -0.85}, "minus_measured": {"formation energy": -0.207}, "volume_above_measured_percent": -2.6, "magnetic_order": "none"}], "hybrid functionals": [{"method": "B3LYP", "program": "our DFT code", "values": {"formation energy": -0.851}, "minus_measured": {"formation energy": -0.208}, "volume_above_measured_percent": 1.0, "magnetic_order": "none", "vCPU_hours": 2.4, "longest_run": "Our DFT code, B3LYP relaxation (2 atoms, 13×13×13 k-mesh, spin-polarised, 4 steps): 3.4 min on 16 vCPUs (AMD EPYC)"}, {"method": "HSE06", "program": "our DFT code", "values": {"formation energy": -0.819}, "minus_measured": {"formation energy": -0.176}, "volume_above_measured_percent": -2.0, "magnetic_order": "ferromagnetic", "vCPU_hours": 1.8, "longest_run": "Our DFT code, HSE06 relaxation (2 atoms, 13×13×13 k-mesh, spin-polarised, 4 steps): 2.9 min on 16 vCPUs (AMD EPYC)"}, {"method": "HSE06", "program": "VASP 6.6.1", "values": {"formation energy": -0.817}, "minus_measured": {"formation energy": -0.174}, "volume_above_measured_percent": -2.1, "magnetic_order": "none"}, {"method": "HSE06+D3", "program": "our DFT code", "values": {"formation energy": -0.862}, "minus_measured": {"formation energy": -0.219}, "volume_above_measured_percent": -5.6, "magnetic_order": "ferromagnetic", "vCPU_hours": 3.1, "longest_run": "Our DFT code, HSE06+D3 relaxation (2 atoms, 13×13×13 k-mesh, spin-polarised, 5 steps): 6.1 min on 16 vCPUs (AMD EPYC)"}, {"method": "HSEsol", "program": "our DFT code", "values": {"formation energy": -0.81}, "minus_measured": {"formation energy": -0.167}, "volume_above_measured_percent": -3.6, "magnetic_order": "ferromagnetic", "vCPU_hours": 2.0, "longest_run": "Our DFT code, HSEsol relaxation (2 atoms, 13×13×13 k-mesh, spin-polarised, 4 steps): 4.0 min on 16 vCPUs (AMD EPYC)"}, {"method": "PBE0", "program": "our DFT code", "values": {"formation energy": -0.845}, "minus_measured": {"formation energy": -0.202}, "volume_above_measured_percent": -2.0, "magnetic_order": "ferromagnetic", "vCPU_hours": 1.7, "longest_run": "Our DFT code, PBE0 relaxation (2 atoms, 13×13×13 k-mesh, spin-polarised, 4 steps): 2.3 min on 16 vCPUs (AMD EPYC)"}, {"method": "r²SCAN0", "program": "our DFT code", "values": {"formation energy": -0.925}, "minus_measured": {"formation energy": -0.282}, "volume_above_measured_percent": -3.2, "magnetic_order": "ferromagnetic", "vCPU_hours": 2.1, "longest_run": "Our DFT code, r²SCAN0 relaxation (2 atoms, 13×13×13 k-mesh, spin-polarised, 4 steps): 2.4 min on 16 vCPUs (AMD EPYC)"}, {"method": "r²SCANh", "program": "our DFT code", "values": {"formation energy": -0.794}, "minus_measured": {"formation energy": -0.151}, "volume_above_measured_percent": -2.0, "magnetic_order": "none", "vCPU_hours": 1.6, "longest_run": "Our DFT code, r²SCANh relaxation (2 atoms, 13×13×13 k-mesh, spin-polarised, 4 steps): 2.1 min on 16 vCPUs (AMD EPYC)"}], "the RPA": [{"method": "RPA", "program": "VASP 6.6.1", "structure_from": "r²SCAN", "uncertainty_of_the_calculation": {"formation energy": 0.03, "cohesive energy": 0.14}, "notes": ["The RPA's orbitals, r²SCAN's and not PBEsol's, were chosen here partly because they matched measured energies and volumes slightly better, in tests that may have included this crystal."], "values": {"formation energy": -0.65, "cohesive energy": 5.55}, "minus_measured": {"formation energy": -0.01, "cohesive energy": -0.13}}]}, "without_a_value": [{"methods": ["AFQMC on cohesion, on r²SCAN in our DFT code"], "why": "Our set-up doesn't run it: As it's set up here, AFQMC walks closed shells at one k-point, so it takes only an insulator without moments, and this crystal isn't one."}, {"methods": ["diffusion Monte Carlo on cohesion, on r²SCAN in our DFT code"], "why": "Our set-up doesn't run it: As it's set up here, diffusion Monte Carlo takes only an insulator without moments, and this crystal isn't one."}]}